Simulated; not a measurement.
{"formula": "HfCo", "space_group": "Pm-3m", "property": "formation and cohesive energy", "units": {"formation energy": "eV per atom", "cohesive energy": "eV per atom"}, "notes": ["A measured enthalpy of formation is usually for about 298 K, and from the elements in their standard states. It includes zero-point motion and the heat that the compound and its elements take up from 0 K, which a calculated formation energy leaves out.", "The measured volume is a single paper's, mostly at room temperature, and other papers' can differ from it by 1 or 2%.", "The starting structure is a measured one from the Crystallography Open Database, with 2 atoms in the primitive cell.", "Each ground state has the lowest of a few collinear magnetic orders, which needn't be the real crystal's.", "A method without structure_from relaxed the crystal itself. Its time sums all of its runs on this crystal, with any search of magnetic orders. A method with structure_from starts from that ground state, whose runs its time leaves out, and so does one with relaxed_again_from, which then relaxes the crystal by its own method. Runs on elements and free atoms, which many crystals share, are mostly left out too. Machines differ, so like runs' times can differ severalfold. K-points are counted before symmetry."], "notes_on_several_methods": [{"methods": ["r²SCAN in our DFT code", "r²SCAN in VASP 6.6.1", "r²SCAN+rVV10", "r²SCAN+rVV10, corrected for spin–orbit coupling", "r²SCAN, corrected for spin–orbit coupling"], "note": "In tests, the formation energies of hafnium's oxides and nitrides differed by up to 0.07 eV per atom between programs that used the same functional."}], "measured": [{"quantity": "enthalpy of formation", "value": -0.444, "conditions": "by direct synthesis calorimetry, taken here to be of the form with space group Pm-3m", "source": "Guo and Kleppa, Journal of Alloys and Compounds, 1998"}, {"quantity": "cohesive energy", "value": 5.87, "conditions": "as an enthalpy, which we made from the first enthalpy of formation above and the elements' measured enthalpies of atomisation at 298 K", "source": "for the elements, Li, A Compendium of Geochemistry, 2000, Table I-2, mostly from the NBS tables of 1982; McBride et al., NASA Glenn Coefficients for Calculating Thermodynamic Properties of Individual Species, 2002", "remark": "Vibrations, and the free atoms' spin–orbit coupling, usually put such a value below the cohesive energy that is calculated without them, most of all with light or with heavy elements."}], "calculated": {"learned potentials": [{"method": "MACE-MPA-0 (a learned potential that was trained on PBE), at its own relaxed structure and not DFT's", "program": "UPET 0.3.1; MACE 0.3.16; ASE 3.30", "values": {"formation energy": -0.391}, "minus_measured": {"formation energy": 0.053}, "vCPU_hours": 0.29, "longest_run": "The learned potentials MACE-MPA-0, PET-MAD, PET-OMat and PET-OMATPES, relaxation in each (34 atoms): 34 s on 4 vCPUs (AMD EPYC)", "time_is_shared_with": ["PET-OMATPES", "PET-OMat"]}, {"method": "PET-OMat (a learned potential that was trained on PBE), at its own relaxed structure and not DFT's", "program": "UPET 0.3.1; MACE 0.3.16; ASE 3.30", "values": {"formation energy": -0.4}, "minus_measured": {"formation energy": 0.044}, "vCPU_hours": 0.29, "longest_run": "The learned potentials MACE-MPA-0, PET-MAD, PET-OMat and PET-OMATPES, relaxation in each (34 atoms): 34 s on 4 vCPUs (AMD EPYC)", "time_is_shared_with": ["PET-OMATPES", "MACE-MPA-0"]}, {"method": "PET-OMATPES (a learned potential that was trained on r²SCAN), at its own relaxed structure and not DFT's", "program": "UPET 0.3.1; MACE 0.3.16; ASE 3.30", "notes": ["In our tests against r²SCAN, PET-OMATPES's formation energies were typically 0.1 eV too low for each Co (with a scatter of 0.1)."], "values": {"formation energy": -0.434}, "minus_measured": {"formation energy": 0.01}, "vCPU_hours": 0.29, "longest_run": "The learned potentials MACE-MPA-0, PET-MAD, PET-OMat and PET-OMATPES, relaxation in each (34 atoms): 34 s on 4 vCPUs (AMD EPYC)", "time_is_shared_with": ["PET-OMat", "MACE-MPA-0"]}], "the local density approximation": [{"method": "LDA", "program": "our DFT code", "notes": ["Its PAW files were made for PBE, and in tests two programs' LDA formation energies typically differed by 0.01 eV per atom, and by 0.02 in oxides."], "values": {"formation energy": -0.419}, "minus_measured": {"formation energy": 0.025}, "volume_above_measured_percent": -8.1, "magnetic_order": "none", "vCPU_hours": 0.072, "longest_run": "Our DFT code, LDA single point (4 atoms, 1,024 k-points, spin-polarised, light settings): 14 s on 4 vCPUs (AMD EPYC)"}], "GGAs": [{"method": "AM05", "program": "VASP 6.6.1", "values": {"formation energy": -0.382}, "minus_measured": {"formation energy": 0.062}, "volume_above_measured_percent": -5.6, "magnetic_order": "none"}, {"method": "BLYP", "program": "our DFT code", "values": {"formation energy": -0.411}, "minus_measured": {"formation energy": 0.033}, "volume_above_measured_percent": 3.7, "magnetic_order": "ferromagnetic", "vCPU_hours": 0.13, "longest_run": "Our DFT code, BLYP relaxation (4 atoms, 3,456 k-points, spin-polarised, 4 steps): 25 s on 4 vCPUs (AMD EPYC)"}, {"method": "PBE", "program": "VASP 6.6.1", "values": {"formation energy": -0.38}, "minus_measured": {"formation energy": 0.064}, "volume_above_measured_percent": -0.5, "magnetic_order": "antiferromagnetic, undecided"}, {"method": "PBE", "program": "our DFT code", "values": {"formation energy": -0.383}, "minus_measured": {"formation energy": 0.061}, "volume_above_measured_percent": 0.4, "magnetic_order": "ferromagnetic, undecided", "vCPU_hours": 0.76, "longest_run": "Our DFT code, PBE relaxation (8 atoms, 288 k-points, spin-polarised, 7 steps): 2.3 min on 4 vCPUs (Intel Xeon)"}, {"method": "PBEsol", "program": "our DFT code", "values": {"formation energy": -0.38}, "minus_measured": {"formation energy": 0.064}, "volume_above_measured_percent": -4.6, "magnetic_order": "ferromagnetic, undecided", "vCPU_hours": 1.0, "longest_run": "Our DFT code, PBEsol single point (8 atoms, 512 k-points, spin-polarised, light settings): 2.7 min on 4 vCPUs (Intel Xeon)"}, {"method": "PBEsol", "program": "VASP 6.6.1", "values": {"formation energy": -0.391}, "minus_measured": {"formation energy": 0.053}, "volume_above_measured_percent": -5.2, "magnetic_order": "ferromagnetic, undecided"}, {"method": "revPBE", "program": "our DFT code", "values": {"formation energy": -0.378}, "minus_measured": {"formation energy": 0.066}, "volume_above_measured_percent": 2.5, "magnetic_order": "ferromagnetic", "vCPU_hours": 0.35, "longest_run": "Our DFT code, revPBE relaxation (8 atoms, 256 k-points, spin-polarised, 8 steps): 65 s on 4 vCPUs (AMD EPYC)"}, {"method": "RPBE", "program": "our DFT code", "values": {"formation energy": -0.376}, "minus_measured": {"formation energy": 0.068}, "volume_above_measured_percent": 3.3, "magnetic_order": "ferromagnetic", "vCPU_hours": 0.44, "longest_run": "Our DFT code, RPBE relaxation (8 atoms, 256 k-points, spin-polarised, 7 steps): 60 s on 4 vCPUs (AMD EPYC)"}], "GGAs with dispersion forces": [{"method": "BEEF-vdW", "program": "VASP 6.6.1", "values": {"formation energy": -0.393}, "minus_measured": {"formation energy": 0.051}, "volume_above_measured_percent": 0.8, "magnetic_order": "ferromagnetic"}, {"method": "optB86b-vdW", "program": "VASP 6.6.1", "values": {"formation energy": -0.398}, "minus_measured": {"formation energy": 0.046}, "volume_above_measured_percent": -3.9, "magnetic_order": "none"}, {"method": "PBE+D3", "program": "our DFT code", "values": {"formation energy": -0.394}, "minus_measured": {"formation energy": 0.05}, "volume_above_measured_percent": -2.8, "magnetic_order": "antiferromagnetic, undecided", "vCPU_hours": 1.0, "longest_run": "Our DFT code, PBE+D3 relaxation (8 atoms, 1,728 k-points, spin-polarised, 4 steps): 2.0 min on 16 vCPUs (Intel Xeon)"}, {"method": "rev-vdW-DF2", "program": "VASP 6.6.1", "values": {"formation energy": -0.404}, "minus_measured": {"formation energy": 0.04}, "volume_above_measured_percent": -3.7, "magnetic_order": "none"}, {"method": "revPBE+D3", "program": "our DFT code", "values": {"formation energy": -0.391}, "minus_measured": {"formation energy": 0.053}, "volume_above_measured_percent": -3.3, "magnetic_order": "ferromagnetic, undecided", "vCPU_hours": 0.64, "longest_run": "Our DFT code, revPBE+D3 relaxation (8 atoms, 288 k-points, spin-polarised, 6 steps): 1.8 min on 4 vCPUs (AMD EPYC)"}, {"method": "vdW-DF-cx", "program": "VASP 6.6.1", "values": {"formation energy": -0.397}, "minus_measured": {"formation energy": 0.047}, "volume_above_measured_percent": -4.9, "magnetic_order": "ferromagnetic, undecided"}, {"method": "vdW-DF3-opt2", "program": "VASP 6.6.1", "values": {"formation energy": -0.407}, "minus_measured": {"formation energy": 0.037}, "volume_above_measured_percent": -4.0, "magnetic_order": "none"}, {"method": "BEEF-vdW, with its ensemble's spread", "program": "VASP 6.6.1", "relaxed_again_from": "r²SCAN", "uncertainty_of_the_calculation": {"formation energy": 0.06}, "values": {"formation energy": -0.356}, "minus_measured": {"formation energy": 0.088}}], "meta-GGAs": [{"method": "LAK", "program": "VASP 6.6.1", "values": {"formation energy": -0.367}, "minus_measured": {"formation energy": 0.077}, "volume_above_measured_percent": 6.1, "magnetic_order": "ferromagnetic"}, {"method": "MS2", "program": "VASP 6.6.1", "notes": ["In our tests on magnetic metals, MS2's runs in VASP on one structure settled in states up to 0.17 eV per atom apart."], "values": {"formation energy": -0.482}, "minus_measured": {"formation energy": -0.038}, "volume_above_measured_percent": -1.9, "magnetic_order": "ferromagnetic", "notes_on_the_results": {"notes": ["Its formation energy is from hcp Hf (space group P6_3/mmc) and ferromagnetic fcc Co (space group Fm-3m, not its usual form)."]}}, {"method": "r²SCAN", "program": "our DFT code", "values": {"formation energy": -0.412, "cohesive energy": 5.96}, "minus_measured": {"formation energy": 0.032, "cohesive energy": 0.09}, "volume_above_measured_percent": 0.5, "magnetic_order": "ferromagnetic", "vCPU_hours": 1.1, "longest_run": "Our DFT code, r²SCAN relaxation (4 atoms, 3,150 k-points, spin-polarised, 7 steps): 99 s on 16 vCPUs (AMD EPYC)"}, {"method": "r²SCAN", "program": "VASP 6.6.1", "values": {"formation energy": -0.428, "cohesive energy": 5.99}, "minus_measured": {"formation energy": 0.016, "cohesive energy": 0.12}, "volume_above_measured_percent": 0.0, "magnetic_order": "ferromagnetic"}, {"method": "r²SCAN", "program": "ABINIT 10.8.3", "values": {"formation energy": -0.433}, "minus_measured": {"formation energy": 0.011}, "volume_above_measured_percent": 0.4, "magnetic_order": "ferromagnetic"}, {"method": "r²SCAN+D3", "program": "our DFT code", "values": {"formation energy": -0.418}, "minus_measured": {"formation energy": 0.026}, "volume_above_measured_percent": -0.9, "magnetic_order": "ferromagnetic", "vCPU_hours": 0.85, "longest_run": "Our DFT code, r²SCAN+D3 relaxation (4 atoms, 3,388 k-points, spin-polarised, 7 steps): 80 s on 16 vCPUs (AMD EPYC)"}, {"method": "r²SCAN+D4", "program": "our DFT code", "values": {"formation energy": -0.399}, "minus_measured": {"formation energy": 0.045}, "volume_above_measured_percent": -0.1, "magnetic_order": "ferromagnetic", "vCPU_hours": 0.7, "longest_run": "Our DFT code, r²SCAN+D4 relaxation (8 atoms, 288 k-points, spin-polarised, 7 steps): 59 s on 16 vCPUs (AMD EPYC)"}, {"method": "r²SCAN+rVV10", "program": "our DFT code", "values": {"formation energy": -0.416, "cohesive energy": 6.25}, "minus_measured": {"formation energy": 0.028, "cohesive energy": 0.38}, "volume_above_measured_percent": -0.6, "magnetic_order": "ferromagnetic", "vCPU_hours": 1.6, "longest_run": "Our DFT code, r²SCAN+rVV10 relaxation (4 atoms, 3,388 k-points, spin-polarised, 7 steps): 2.5 min on 16 vCPUs (AMD EPYC)", "notes_on_the_results": {"notes": ["Its formation energy is from hcp Hf (space group P6_3/mmc) and ferromagnetic fcc Co (space group Fm-3m, lower in r²SCAN+rVV10 than its usual form)."]}}, {"method": "r²SCAN+rVV10, corrected for spin–orbit coupling", "program": "our DFT code", "structure_from": "r²SCAN+rVV10", "spin_orbit_shift_from": {"formation energy": "r²SCAN+rVV10+SOC in our DFT code", "cohesive energy": "r²SCAN+rVV10+SOC in our DFT code"}, "values": {"formation energy": -0.426, "cohesive energy": 6.05}, "minus_measured": {"formation energy": 0.018, "cohesive energy": 0.18}, "vCPU_hours": 0.16, "longest_run": "Our DFT code, r²SCAN+rVV10+SOC single point with density of states (2 atoms, 4,394 k-points): 2.4 min on 4 vCPUs (Intel Xeon)", "notes_on_the_results": {"notes": ["Its formation energy is from hcp Hf (space group P6_3/mmc) and ferromagnetic fcc Co (space group Fm-3m, lower in r²SCAN+rVV10 than its usual form)."]}}, {"method": "r²SCAN, corrected for spin–orbit coupling", "program": "our DFT code", "structure_from": "r²SCAN", "spin_orbit_shift_from": {"formation energy": "r²SCAN+SOC in our DFT code", "cohesive energy": "r²SCAN+SOC in our DFT code"}, "values": {"formation energy": -0.423, "cohesive energy": 5.75}, "minus_measured": {"formation energy": 0.021, "cohesive energy": -0.12}, "vCPU_hours": 0.18, "longest_run": "Our DFT code, r²SCAN+SOC single point with density of states (2 atoms, 4,394 k-points): 2.8 min on 4 vCPUs (Intel Xeon)"}], "hybrid functionals": [{"method": "B3LYP", "program": "our DFT code", "values": {"formation energy": -0.496}, "minus_measured": {"formation energy": -0.052}, "volume_above_measured_percent": 5.6, "magnetic_order": "ferromagnetic", "vCPU_hours": 51, "longest_run": "Our DFT code, B3LYP relaxation (8 atoms, 432 k-points, spin-polarised, 8 steps): 62 min on 32 vCPUs (Intel Xeon)"}, {"method": "HSE06", "program": "our DFT code", "values": {"formation energy": -0.501}, "minus_measured": {"formation energy": -0.057}, "volume_above_measured_percent": 4.1, "magnetic_order": "ferromagnetic", "vCPU_hours": 19, "longest_run": "Our DFT code, HSE06 relaxation (8 atoms, 432 k-points, spin-polarised, 6 steps): 19 min on 32 vCPUs (Intel Xeon)"}, {"method": "HSE06+D3", "program": "our DFT code", "values": {"formation energy": -0.518}, "minus_measured": {"formation energy": -0.074}, "volume_above_measured_percent": -0.4, "magnetic_order": "ferromagnetic", "vCPU_hours": 51, "longest_run": "Our DFT code, HSE06+D3 relaxation (8 atoms, 1,024 k-points, spin-polarised, 4 steps): 43 min on 32 vCPUs (AMD EPYC)"}, {"method": "HSEsol", "program": "our DFT code", "values": {"formation energy": -0.486}, "minus_measured": {"formation energy": -0.042}, "volume_above_measured_percent": 0.6, "magnetic_order": "ferromagnetic", "vCPU_hours": 23, "longest_run": "Our DFT code, HSEsol relaxation (8 atoms, 432 k-points, spin-polarised, 6 steps): 26 min on 32 vCPUs (AMD EPYC)"}, {"method": "PBE0", "program": "our DFT code", "values": {"formation energy": -0.514}, "minus_measured": {"formation energy": -0.07}, "volume_above_measured_percent": 4.1, "magnetic_order": "ferromagnetic", "vCPU_hours": 46, "longest_run": "Our DFT code, PBE0 relaxation (8 atoms, 432 k-points, spin-polarised, 7 steps): 51 min on 32 vCPUs (Intel Xeon)"}, {"method": "r²SCAN0", "program": "our DFT code", "values": {"formation energy": -0.574}, "minus_measured": {"formation energy": -0.13}, "volume_above_measured_percent": 4.4, "magnetic_order": "ferromagnetic", "vCPU_hours": 37, "longest_run": "Our DFT code, r²SCAN0 relaxation (8 atoms, 432 k-points, spin-polarised, 7 steps): 30 min on 32 vCPUs (Intel Xeon)", "notes_on_the_results": {"notes": ["Its formation energy is from hcp Hf (space group P6_3/mmc) and hcp Co (space group P6_3/mmc, antiferromagnetic in the lowest state that our search found in r²SCAN0, unlike the real metal)."]}}, {"method": "r²SCANh", "program": "our DFT code", "values": {"formation energy": -0.471}, "minus_measured": {"formation energy": -0.027}, "volume_above_measured_percent": 2.3, "magnetic_order": "ferromagnetic", "vCPU_hours": 23, "longest_run": "Our DFT code, r²SCANh relaxation (8 atoms, 432 k-points, spin-polarised, 7 steps): 23 min on 32 vCPUs (AMD EPYC)"}, {"method": "HSE06, corrected for spin–orbit coupling", "program": "our DFT code", "structure_from": "HSE06", "spin_orbit_shift_from": {"formation energy": "r²SCAN+SOC in our DFT code"}, "values": {"formation energy": -0.509}, "minus_measured": {"formation energy": -0.065}, "vCPU_hours": 0.18, "longest_run": "Our DFT code, r²SCAN+SOC single point with density of states (2 atoms, 4,394 k-points): 2.7 min on 4 vCPUs (Intel Xeon)"}], "the RPA": [{"method": "RPA", "program": "VASP 6.6.1", "structure_from": "r²SCAN", "magnetic_order_of_its_ground_state": "ferromagnetic", "qualified_as": {"formation energy": "from ferromagnetic hcp Co"}, "uncertainty_of_the_calculation": {"formation energy": 0.05, "cohesive energy": 0.33}, "notes": ["In our two tests on magnetic alloys the RPA was no surer than r²SCAN: both came within 0.02 eV per atom of CoPt's measured formation enthalpy, and bound FePt about 0.1 too strongly.", "The RPA's orbitals, r²SCAN's and not PBEsol's, were chosen here partly because they matched measured energies and volumes slightly better, in tests that may have included this crystal."], "values": {"formation energy": -0.32, "cohesive energy": 5.61}, "minus_measured": {"formation energy": 0.12, "cohesive energy": -0.26}}]}, "without_a_value": [{"methods": ["vdW-DF2 in VASP", "optB88-vdW in VASP", "rVV10 in VASP", "revTPSS in VASP", "r²SCAN-L in VASP", "OFR2 in VASP"], "why": "It gave no result. The electrons settled in another state when the bands were calculated."}, {"methods": ["PBE+U in our DFT code"], "why": "Our set-up doesn't run it: PBE+U's Hubbard U and elements' energies were fitted to oxides, and don't hold in an alloy."}, {"methods": ["SCAN in VASP"], "why": "Our set-up doesn't run it."}, {"methods": ["AFQMC on cohesion, on r²SCAN in our DFT code"], "why": "Our set-up doesn't run it: AFQMC isn't set up for Hf, for want of an atomic dataset with which its Hartree–Fock and RPA parts are known to be sound."}, {"methods": ["diffusion Monte Carlo on cohesion, on r²SCAN in our DFT code"], "why": "Our set-up doesn't run it: This tool has no energy for a free atom of Hf."}], "notes_on_the_results": {"notes_on_several_methods": [{"methods": ["r²SCAN", "r²SCAN, corrected for spin–orbit coupling"], "note": "Its formation energy is from hcp Hf (space group P6_3/mmc) and ferromagnetic fcc Co (space group Fm-3m, lower in r²SCAN than its usual form)."}]}}